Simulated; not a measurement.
{"formula": "Ag5IO6", "space_group": "R-3c", "property": "cell", "units": {"volume": "Å³ per atom", "a": "Å", "c": "Å"}, "notes": ["The measured volume is a single paper's, mostly at room temperature, and other papers' can differ from it by 1 or 2%.", "A calculated cell leaves out zero-point and thermal expansion, unless its method names them.", "The starting structure is a measured one from the Crystallography Open Database, with 24 atoms in the primitive cell.", "A method without structure_from relaxed the crystal itself. Its time sums all of its runs on this crystal, with any search of magnetic orders. A method with structure_from starts from that ground state, whose runs its time leaves out, and so does one with relaxed_again_from, which then relaxes the crystal by its own method. Runs on elements and free atoms, which many crystals share, are mostly left out too. Machines differ, so like runs' times can differ severalfold. K-points are counted before symmetry."], "measured": [{"quantity": "volume", "value": 13.63, "conditions": "at an unlisted temperature", "source": "Kovalevskiy and Jansen, Zeitschrift für anorganische und allgemeine Chemie, 2006; COD 1509923"}, {"quantity": "a", "value": 5.937, "conditions": "at an unlisted temperature", "source": "Kovalevskiy and Jansen, Zeitschrift für anorganische und allgemeine Chemie, 2006; COD 1509923"}, {"quantity": "c", "value": 32.147, "conditions": "at an unlisted temperature", "source": "Kovalevskiy and Jansen, Zeitschrift für anorganische und allgemeine Chemie, 2006; COD 1509923"}], "calculated": {"the local density approximation": [{"method": "LDA", "program": "our DFT code", "values": {"volume": 12.79, "a": 5.74, "c": 32.272}, "minus_measured": {"volume": -0.84, "a": -0.197, "c": 0.125}, "volume_above_measured_percent": -6.2, "vCPU_hours": 0.44, "longest_run": "Our DFT code, LDA single point (24 atoms, 32 k-points, spin-polarised): 49 s on 4 vCPUs (Intel Xeon)"}], "GGAs": [{"method": "AM05", "program": "VASP 6.6.1", "values": {"volume": 13.47, "a": 5.859, "c": 32.631}, "minus_measured": {"volume": -0.16, "a": -0.078, "c": 0.484}, "volume_above_measured_percent": -1.1}, {"method": "BLYP", "program": "our DFT code", "values": {"volume": 15.18, "a": 6.163, "c": 33.222}, "minus_measured": {"volume": 1.55, "a": 0.226, "c": 1.075}, "volume_above_measured_percent": 11.4, "vCPU_hours": 0.38, "longest_run": "Our DFT code, BLYP single point (24 atoms, 32 k-points, spin-polarised): 54 s on 4 vCPUs (Intel Xeon)"}, {"method": "PBE", "program": "VASP 6.6.1", "values": {"volume": 14.25, "a": 5.998, "c": 32.925}, "minus_measured": {"volume": 0.62, "a": 0.061, "c": 0.778}, "volume_above_measured_percent": 4.5}, {"method": "PBE", "program": "our DFT code", "values": {"volume": 14.27, "a": 6.004, "c": 32.904}, "minus_measured": {"volume": 0.64, "a": 0.067, "c": 0.757}, "volume_above_measured_percent": 4.7, "vCPU_hours": 0.33, "longest_run": "Our DFT code, PBE single point (24 atoms, 32 k-points, spin-polarised): 43 s on 4 vCPUs (Intel Xeon)"}, {"method": "PBEsol", "program": "our DFT code", "values": {"volume": 13.35, "a": 5.836, "c": 32.582}, "minus_measured": {"volume": -0.28, "a": -0.101, "c": 0.435}, "volume_above_measured_percent": -2.1, "vCPU_hours": 0.93, "longest_run": "Our DFT code, PBEsol single point (24 atoms, 32 k-points, spin-polarised): 46 s on 4 vCPUs (Intel Xeon)"}, {"method": "PBEsol", "program": "VASP 6.6.1", "values": {"volume": 13.34, "a": 5.833, "c": 32.597}, "minus_measured": {"volume": -0.29, "a": -0.104, "c": 0.45}, "volume_above_measured_percent": -2.1}, {"method": "revPBE", "program": "our DFT code", "values": {"volume": 14.87, "a": 6.106, "c": 33.163}, "minus_measured": {"volume": 1.24, "a": 0.169, "c": 1.016}, "volume_above_measured_percent": 9.1, "vCPU_hours": 0.35, "longest_run": "Our DFT code, revPBE single point (24 atoms, 32 k-points, spin-polarised): 54 s on 4 vCPUs (Intel Xeon)"}, {"method": "RPBE", "program": "our DFT code", "values": {"volume": 15.15, "a": 6.153, "c": 33.263}, "minus_measured": {"volume": 1.52, "a": 0.216, "c": 1.116}, "volume_above_measured_percent": 11.1, "vCPU_hours": 0.33, "longest_run": "Our DFT code, RPBE single point (24 atoms, 32 k-points, spin-polarised): 49 s on 4 vCPUs (Intel Xeon)"}], "GGAs with dispersion forces": [{"method": "BEEF-vdW", "program": "VASP 6.6.1", "values": {"volume": 14.63, "a": 6.059, "c": 33.13}, "minus_measured": {"volume": 1.0, "a": 0.122, "c": 0.983}, "volume_above_measured_percent": 7.3}, {"method": "optB86b-vdW", "program": "VASP 6.6.1", "values": {"volume": 13.69, "a": 5.891, "c": 32.807}, "minus_measured": {"volume": 0.06, "a": -0.046, "c": 0.66}, "volume_above_measured_percent": 0.5}, {"method": "optB88-vdW", "program": "VASP 6.6.1", "values": {"volume": 13.97, "a": 5.946, "c": 32.848}, "minus_measured": {"volume": 0.34, "a": 0.009, "c": 0.701}, "volume_above_measured_percent": 2.5}, {"method": "PBE+D3", "program": "our DFT code", "values": {"volume": 13.72, "a": 5.896, "c": 32.815}, "minus_measured": {"volume": 0.09, "a": -0.041, "c": 0.668}, "volume_above_measured_percent": 0.7, "vCPU_hours": 0.66, "longest_run": "Our DFT code, PBE+D3 single point (24 atoms, 32 k-points, spin-polarised): 48 s on 4 vCPUs (Intel Xeon)"}, {"method": "rev-vdW-DF2", "program": "VASP 6.6.1", "values": {"volume": 13.77, "a": 5.905, "c": 32.838}, "minus_measured": {"volume": 0.14, "a": -0.032, "c": 0.691}, "volume_above_measured_percent": 1.0}, {"method": "revPBE+D3", "program": "our DFT code", "values": {"volume": 13.71, "a": 5.886, "c": 32.89}, "minus_measured": {"volume": 0.08, "a": -0.051, "c": 0.743}, "volume_above_measured_percent": 0.6, "vCPU_hours": 0.41, "longest_run": "Our DFT code, revPBE+D3 single point (24 atoms, 32 k-points, spin-polarised): 54 s on 4 vCPUs (Intel Xeon)"}, {"method": "rVV10", "program": "VASP 6.6.1", "values": {"volume": 14.25, "a": 5.992, "c": 33.007}, "minus_measured": {"volume": 0.62, "a": 0.055, "c": 0.86}, "volume_above_measured_percent": 4.6}, {"method": "vdW-DF-cx", "program": "VASP 6.6.1", "values": {"volume": 13.45, "a": 5.841, "c": 32.781}, "minus_measured": {"volume": -0.18, "a": -0.096, "c": 0.634}, "volume_above_measured_percent": -1.3}, {"method": "vdW-DF2", "program": "VASP 6.6.1", "values": {"volume": 15.39, "a": 6.181, "c": 33.5}, "minus_measured": {"volume": 1.76, "a": 0.244, "c": 1.353}, "volume_above_measured_percent": 12.9}, {"method": "vdW-DF3-opt2", "program": "VASP 6.6.1", "values": {"volume": 13.68, "a": 5.894, "c": 32.731}, "minus_measured": {"volume": 0.05, "a": -0.043, "c": 0.584}, "volume_above_measured_percent": 0.4}], "meta-GGAs": [{"method": "LAK", "program": "VASP 6.6.1", "values": {"volume": 14.4, "a": 6.036, "c": 32.852}, "minus_measured": {"volume": 0.77, "a": 0.099, "c": 0.705}, "volume_above_measured_percent": 5.6}, {"method": "MS2", "program": "VASP 6.6.1", "values": {"volume": 13.49, "a": 5.852, "c": 32.754}, "minus_measured": {"volume": -0.14, "a": -0.085, "c": 0.607}, "volume_above_measured_percent": -1.0}, {"method": "revTPSS", "program": "VASP 6.6.1", "values": {"volume": 13.42, "a": 5.809, "c": 33.074}, "minus_measured": {"volume": -0.21, "a": -0.128, "c": 0.927}, "volume_above_measured_percent": -1.5}, {"method": "r²SCAN", "program": "our DFT code", "values": {"volume": 13.63, "a": 5.9, "c": 32.557}, "minus_measured": {"volume": 0.0, "a": -0.037, "c": 0.41}, "volume_above_measured_percent": 0.0, "vCPU_hours": 0.54, "longest_run": "Our DFT code, r²SCAN single point (24 atoms, 32 k-points, spin-polarised): 33 s on 4 vCPUs (Intel Xeon)"}, {"method": "r²SCAN", "program": "VASP 6.6.1", "values": {"volume": 13.6, "a": 5.889, "c": 32.604}, "minus_measured": {"volume": -0.03, "a": -0.048, "c": 0.457}, "volume_above_measured_percent": -0.2}, {"method": "r²SCAN+D3", "program": "our DFT code", "values": {"volume": 13.4, "a": 5.855, "c": 32.499}, "minus_measured": {"volume": -0.23, "a": -0.082, "c": 0.352}, "volume_above_measured_percent": -1.7, "vCPU_hours": 0.48, "longest_run": "Our DFT code, r²SCAN+D3 single point (24 atoms, 32 k-points, spin-polarised): 61 s on 4 vCPUs (Intel Xeon)"}, {"method": "r²SCAN+D4", "program": "our DFT code", "values": {"volume": 13.45, "a": 5.867, "c": 32.483}, "minus_measured": {"volume": -0.18, "a": -0.07, "c": 0.336}, "volume_above_measured_percent": -1.3, "vCPU_hours": 0.64, "longest_run": "Our DFT code, r²SCAN+D4 single point (24 atoms, 32 k-points, spin-polarised): 60 s on 4 vCPUs (Intel Xeon)"}, {"method": "r²SCAN+rVV10", "program": "our DFT code", "values": {"volume": 13.38, "a": 5.849, "c": 32.521}, "minus_measured": {"volume": -0.25, "a": -0.088, "c": 0.374}, "volume_above_measured_percent": -1.8, "vCPU_hours": 0.69, "longest_run": "Our DFT code, r²SCAN+rVV10 single point (24 atoms, 32 k-points, spin-polarised): 64 s on 4 vCPUs (Intel Xeon)"}, {"method": "SCAN", "program": "VASP 6.6.1", "values": {"volume": 13.55, "a": 5.886, "c": 32.511}, "minus_measured": {"volume": -0.08, "a": -0.051, "c": 0.364}, "volume_above_measured_percent": -0.6}], "hybrid functionals": [{"method": "B3LYP", "program": "our DFT code", "values": {"volume": 14.61, "a": 6.076, "c": 32.899}, "minus_measured": {"volume": 0.98, "a": 0.139, "c": 0.752}, "volume_above_measured_percent": 7.2, "vCPU_hours": 3.1, "longest_run": "Our DFT code, B3LYP relaxation (24 atoms, 32 k-points, 6 steps): 93 s on 16 vCPUs (AMD EPYC)"}, {"method": "HSE06", "program": "our DFT code", "values": {"volume": 13.9, "a": 5.968, "c": 32.445}, "minus_measured": {"volume": 0.27, "a": 0.031, "c": 0.298}, "volume_above_measured_percent": 2.0, "vCPU_hours": 4.4, "longest_run": "Our DFT code, HSE06 single point (24 atoms, 32 k-points): 3.4 min on 16 vCPUs (Intel Xeon)"}, {"method": "HSE06", "program": "VASP 6.6.1", "values": {"volume": 13.89, "a": 5.967, "c": 32.441}, "minus_measured": {"volume": 0.26, "a": 0.03, "c": 0.294}, "volume_above_measured_percent": 1.9}, {"method": "HSE06+D3", "program": "our DFT code", "values": {"volume": 13.29, "a": 5.853, "c": 32.25}, "minus_measured": {"volume": -0.34, "a": -0.084, "c": 0.103}, "volume_above_measured_percent": -2.5, "vCPU_hours": 2.9, "longest_run": "Our DFT code, HSE06+D3 single point (24 atoms, 32 k-points, spin-polarised): 2.0 min on 32 vCPUs (AMD EPYC)"}, {"method": "HSEsol", "program": "our DFT code", "values": {"volume": 13.24, "a": 5.849, "c": 32.183}, "minus_measured": {"volume": -0.39, "a": -0.088, "c": 0.036}, "volume_above_measured_percent": -2.8, "vCPU_hours": 6.1, "longest_run": "Our DFT code, HSEsol relaxation (24 atoms, 32 k-points, 6 steps): 10 min on 16 vCPUs (AMD EPYC)"}, {"method": "PBE0", "program": "our DFT code", "values": {"volume": 13.87, "a": 5.964, "c": 32.429}, "minus_measured": {"volume": 0.24, "a": 0.027, "c": 0.282}, "volume_above_measured_percent": 1.8, "vCPU_hours": 2.9, "longest_run": "Our DFT code, PBE0 relaxation (24 atoms, 32 k-points, 6 steps): 94 s on 16 vCPUs (AMD EPYC)"}, {"method": "r²SCAN0", "program": "our DFT code", "values": {"volume": 13.51, "a": 5.903, "c": 32.234}, "minus_measured": {"volume": -0.12, "a": -0.034, "c": 0.087}, "volume_above_measured_percent": -0.9, "vCPU_hours": 3.2, "longest_run": "Our DFT code, r²SCAN0 single point (24 atoms, 32 k-points, spin-polarised): 89 s on 32 vCPUs (AMD EPYC)"}, {"method": "r²SCANh", "program": "our DFT code", "values": {"volume": 13.58, "a": 5.901, "c": 32.416}, "minus_measured": {"volume": -0.05, "a": -0.036, "c": 0.269}, "volume_above_measured_percent": -0.4, "vCPU_hours": 3.5, "longest_run": "Our DFT code, r²SCANh single point (24 atoms, 49 k-points): 3.2 min on 16 vCPUs (Intel Xeon)"}]}, "without_a_value": [{"methods": ["r²SCAN in ABINIT"]}, {"methods": ["r²SCAN-L in VASP"], "why": "Our set-up doesn't run it."}, {"methods": ["OFR2 in VASP"], "why": "Our set-up doesn't run it."}]}